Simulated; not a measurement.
{"formula": "AlAs", "space_group": "F-43m", "property": "heat capacity and entropy", "units": {"heat capacity": "J/(K·mol of atoms)"}, "notes": ["A measured heat capacity is at constant pressure, and so tends to lie above one at constant volume. It also includes any share of the spins and of the conduction electrons.", "Where a quantity has two measured values, the differences are from the first that is of the same thing as the calculation.", "The starting structure is a measured one from the Crystallography Open Database, with 2 atoms in the primitive cell.", "A method without structure_from relaxed the crystal itself. Its time sums all of its runs on this crystal, with any search of magnetic orders. A method with structure_from starts from that ground state, whose runs its time leaves out, and so does one with relaxed_again_from, which then relaxes the crystal by its own method. Runs on elements and free atoms, which many crystals share, are mostly left out too. Machines differ, so like runs' times can differ severalfold. K-points are counted before symmetry."], "measured": [{"quantity": "heat capacity", "value": 21.6, "conditions": "at 300 K", "source": "quoted by Adachi, Properties of Semiconductor Alloys, 2009"}, {"quantity": "heat capacity", "value": 22.9, "conditions": "at 300 K", "source": "quoted by Nath et al., arXiv:1603.06924, 2016"}], "calculated": {"learned potentials": [{"method": "PET-MAD, harmonic, at constant volume, on a structure that the potential relaxed and DFT didn't, at 298 K", "program": "the learned potential PET-MAD", "relaxed_again_from": "r²SCAN", "calculation": "harmonic phonons in a learned potential", "values": {"heat capacity": 22.0}, "minus_measured": {"heat capacity": 0.4}, "vCPU_hours": 0.022, "longest_run": "phonopy, phonon spectrum and thermal properties from given force constants (2 atoms): 1 s on 4 vCPUs (AMD EPYC)"}, {"method": "PET-MAD, quasi-harmonic to first order, at constant pressure, on a structure that the potential relaxed and DFT didn't, at 300 K", "program": "the learned potential PET-MAD", "relaxed_again_from": "r²SCAN", "calculation": "quasi-harmonic phonons in a learned potential", "values": {"heat capacity": 22.1}, "minus_measured": {"heat capacity": 0.5}, "vCPU_hours": 0.04, "longest_run": "The learned potential PET-MAD, relaxation, and quasi-harmonic phonons in supercells (2-atom unit cell): 23 s on 4 vCPUs (AMD EPYC)"}, {"method": "PET-OMAD, harmonic, at constant volume, on a structure that the potential relaxed and DFT didn't, at 298 K", "program": "the learned potential PET-OMAD", "relaxed_again_from": "r²SCAN", "calculation": "harmonic phonons in a learned potential", "values": {"heat capacity": 22.1}, "minus_measured": {"heat capacity": 0.5}, "vCPU_hours": 0.018, "longest_run": "phonopy, phonon spectrum and thermal properties from given force constants (2 atoms): 2 s on 4 vCPUs (AMD EPYC)"}, {"method": "PET-OMAD, quasi-harmonic to first order, at constant pressure, on a structure that the potential relaxed and DFT didn't, at 300 K", "program": "the learned potential PET-OMAD", "relaxed_again_from": "r²SCAN", "calculation": "quasi-harmonic phonons in a learned potential", "values": {"heat capacity": 22.2}, "minus_measured": {"heat capacity": 0.6}, "vCPU_hours": 0.029, "longest_run": "The learned potential PET-OMAD, relaxation, and quasi-harmonic phonons in supercells (2-atom unit cell): 17 s on 4 vCPUs (AMD EPYC)"}, {"method": "PET-OMat, harmonic, at constant volume, on a structure that the potential relaxed and DFT didn't, at 298 K", "program": "the learned potential PET-OMat", "relaxed_again_from": "r²SCAN", "calculation": "harmonic phonons in a learned potential", "values": {"heat capacity": 22.1}, "minus_measured": {"heat capacity": 0.5}, "vCPU_hours": 0.019, "longest_run": "phonopy, phonon spectrum and thermal properties from given force constants (2 atoms): 2 s on 4 vCPUs (AMD EPYC)"}, {"method": "PET-OMat, quasi-harmonic to first order, at constant pressure, on a structure that the potential relaxed and DFT didn't, at 300 K", "program": "the learned potential PET-OMat", "relaxed_again_from": "r²SCAN", "calculation": "quasi-harmonic phonons in a learned potential", "values": {"heat capacity": 22.2}, "minus_measured": {"heat capacity": 0.6}, "vCPU_hours": 0.03, "longest_run": "The learned potential PET-OMat, relaxation, and quasi-harmonic phonons in supercells (2-atom unit cell): 17 s on 4 vCPUs (AMD EPYC)"}], "GGAs": [{"method": "PBEsol, quasi-harmonic to first order, at constant pressure, with the electrons' part, if any, at 300 K, on the crystal relaxed again in that", "program": "The DFT code; the learned potential PET-OMAD; the learned potential PET-MAD; the learned potential PET-OMat", "relaxed_again_from": "r²SCAN", "calculation": "quasi-harmonic phonons", "notes": ["Learned potentials only chose its wavevectors and screened its stability."], "values": {"heat capacity": 22.1}, "minus_measured": {"heat capacity": 0.5}, "vCPU_hours": 0.77, "longest_run": "PBEsol single point (12 atoms, 100 k-points): 26 s on 4 vCPUs (Intel Xeon)"}], "meta-GGAs": [{"method": "r²SCAN, quasi-harmonic to first order, at constant pressure, with the electrons' part, if any, at 300 K", "program": "The DFT code; the learned potential PET-OMAD; the learned potential PET-MAD; the learned potential PET-OMat", "structure_from": "r²SCAN", "calculation": "quasi-harmonic phonons", "notes": ["Learned potentials only chose its wavevectors and screened its stability."], "values": {"heat capacity": 22.0}, "minus_measured": {"heat capacity": 0.4}, "vCPU_hours": 1.7, "longest_run": "r²SCAN single point (12 atoms, 90 k-points): 48 s on 4 vCPUs (Intel Xeon)"}]}}